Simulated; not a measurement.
{"formula": "DyNiSb", "space_group": "F-43m", "property": "effective moment of the f ion", "units": {"effective moment of the f ion": "μB"}, "notes": ["The starting structure is a measured one from the Crystallography Open Database, with 3 atoms in the primitive cell.", "Our PAW files hold the 4f electrons of Dy in the core, as those of a trivalent ion, so its 4f moments and levels are left out unless a method treats that shell by name.", "A method without structure_from relaxed the crystal itself. Its time sums all of its runs on this crystal, with any search of magnetic orders. A method with structure_from starts from that ground state, whose runs its time leaves out, and so does one with relaxed_again_from, which then relaxes the crystal by its own method. Runs on elements and free atoms, which many crystals share, are mostly left out too. Machines differ, so like runs' times can differ severalfold. K-points are counted before symmetry."], "measured": [{"quantity": "effective moment of the f ion", "value": 10.4, "conditions": "fitted above 100 K, from the magnetic susceptibility, on a single crystal", "source": "Agarwal et al., arXiv:2603.07702, 2026"}], "calculated": {"other methods": [{"method": "the free ion's multiplets, at 300 K", "program": "Elk 10.2.4; Quantum ESPRESSO 7.5 for the free ion's tabulated level and orbital", "structure_from": "r²SCAN", "calculation": "the Hubbard-I limit", "values": {"effective moment of the f ion": 10.6}, "minus_measured": {"effective moment of the f ion": 0.2}, "vCPU_hours": 0.083, "longest_run": "Elk, PBEsol all-electron ground state with f electrons in the core (3 atoms): 26 s on 4 vCPUs (AMD EPYC)"}]}, "notes_on_the_results": {"notes": ["A measured effective moment comes from a fit, which the crystal field, mixed valence and the conduction electrons all shift from the free ion's."]}}